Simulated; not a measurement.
{"formula": "GaP", "space_group": "F-43m", "property": "formation and cohesive energy", "units": {"formation energy": "eV per atom", "cohesive energy": "eV per atom"}, "notes": ["A measured enthalpy of formation is usually for about 298 K, and from the elements in their standard states. It includes zero-point motion and the heat that the compound and its elements take up from 0 K, which a calculated formation energy leaves out.", "A measured cohesive energy includes spin–orbit coupling, which usually lowers it, and which matters only with heavier elements. Zero-point motion, which a calculated one leaves out, lowers it too, unless that has been taken out.", "The measured volume is a single paper's, mostly at room temperature, and other papers' can differ from it by 1 or 2%.", "The starting structure is a measured one from the Crystallography Open Database, with 2 atoms in the primitive cell.", "A method without structure_from relaxed the crystal itself. Its time sums all of its runs on this crystal, with any search of magnetic orders. A method with structure_from starts from that ground state, whose runs its time leaves out, and so does one with relaxed_again_from, which then relaxes the crystal by its own method. Runs on elements and free atoms, which many crystals share, are mostly left out too. Machines differ, so like runs' times can differ severalfold. K-points are counted before symmetry."], "measured": [{"quantity": "enthalpy of formation", "value": -0.535, "conditions": "from red phosphorus, at 298 K, by solution calorimetry in liquid tin, taken here to be of the form with space group F-43m", "source": "Yamaguchi et al., Materials Transactions, JIM, 1994", "remark": "The calculation takes phosphorus as black, and not as red."}, {"quantity": "cohesive energy", "value": 3.61, "conditions": "with the zero-point energy taken out", "source": "quoted by Jana and Śmiga, arXiv:2611.38481, 2026"}], "calculated": {"learned potentials": [{"method": "MACE-MPA-0 (a learned potential that was trained on PBE), at its own relaxed structure and not DFT's", "program": "UPET 0.3.1; MACE 0.3.16; ASE 3.30", "values": {"formation energy": -0.431}, "minus_measured": {"formation energy": 0.104}, "vCPU_hours": 0.16, "longest_run": "The learned potentials MACE-MPA-0, PET-MAD, PET-OMat and PET-OMATPES, relaxation in each (8 atoms): 24 s on 4 vCPUs (AMD EPYC)", "time_is_shared_with": ["PET-MAD", "PET-OMATPES", "PET-OMat"]}, {"method": "PET-MAD (a learned potential that was trained on r²SCAN), at its own relaxed structure and not DFT's", "program": "UPET 0.3.1; MACE 0.3.16; ASE 3.30", "values": {"formation energy": -0.521}, "minus_measured": {"formation energy": 0.014}, "vCPU_hours": 0.16, "longest_run": "The learned potentials MACE-MPA-0, PET-MAD, PET-OMat and PET-OMATPES, relaxation in each (8 atoms): 24 s on 4 vCPUs (AMD EPYC)", "time_is_shared_with": ["PET-OMATPES", "PET-OMat", "MACE-MPA-0"]}, {"method": "PET-OMat (a learned potential that was trained on PBE), at its own relaxed structure and not DFT's", "program": "UPET 0.3.1; MACE 0.3.16; ASE 3.30", "values": {"formation energy": -0.421}, "minus_measured": {"formation energy": 0.114}, "vCPU_hours": 0.16, "longest_run": "The learned potentials MACE-MPA-0, PET-MAD, PET-OMat and PET-OMATPES, relaxation in each (8 atoms): 24 s on 4 vCPUs (AMD EPYC)", "time_is_shared_with": ["PET-MAD", "PET-OMATPES", "MACE-MPA-0"]}, {"method": "PET-OMATPES (a learned potential that was trained on r²SCAN), at its own relaxed structure and not DFT's", "program": "UPET 0.3.1; MACE 0.3.16; ASE 3.30", "values": {"formation energy": -0.518}, "minus_measured": {"formation energy": 0.017}, "vCPU_hours": 0.16, "longest_run": "The learned potentials MACE-MPA-0, PET-MAD, PET-OMat and PET-OMATPES, relaxation in each (8 atoms): 24 s on 4 vCPUs (AMD EPYC)", "time_is_shared_with": ["PET-MAD", "PET-OMat", "MACE-MPA-0"]}], "the local density approximation": [{"method": "LDA", "program": "our DFT code", "notes": ["Its PAW files were made for PBE, and in tests two programs' LDA formation energies typically differed by 0.01 eV per atom, and by 0.02 in oxides."], "values": {"formation energy": -0.415}, "minus_measured": {"formation energy": 0.12}, "volume_above_measured_percent": -3.2, "vCPU_hours": 0.0078, "longest_run": "Our DFT code, LDA relaxation (2 atoms, 6×6×6 k-mesh, 4 steps): 2 s on 4 vCPUs (Intel Xeon)"}], "GGAs": [{"method": "AM05", "program": "VASP 6.6.1", "values": {"formation energy": -0.412}, "minus_measured": {"formation energy": 0.123}, "volume_above_measured_percent": -0.1}, {"method": "BLYP", "program": "our DFT code", "values": {"formation energy": -0.453}, "minus_measured": {"formation energy": 0.082}, "volume_above_measured_percent": 8.3, "vCPU_hours": 0.0089, "longest_run": "Our DFT code, BLYP relaxation (2 atoms, 6×6×6 k-mesh, 5 steps): 3 s on 4 vCPUs (Intel Xeon)"}, {"method": "PBE", "program": "VASP 6.6.1", "values": {"formation energy": -0.427}, "minus_measured": {"formation energy": 0.108}, "volume_above_measured_percent": 3.3}, {"method": "PBE", "program": "our DFT code", "values": {"formation energy": -0.432}, "minus_measured": {"formation energy": 0.103}, "volume_above_measured_percent": 3.1, "vCPU_hours": 0.023, "longest_run": "Our DFT code, PBE single point (2 atoms, 6×6×6 k-mesh, spin-polarised): 6 s on 4 vCPUs (Intel Xeon)"}, {"method": "PBEsol", "program": "our DFT code", "values": {"formation energy": -0.409}, "minus_measured": {"formation energy": 0.126}, "volume_above_measured_percent": -0.6, "vCPU_hours": 0.01, "longest_run": "Our DFT code, PBEsol single point with band energies (2 atoms, 6×6×6 k-mesh, bands at 68 k-points): 3 s on 4 vCPUs (Intel Xeon)"}, {"method": "PBEsol", "program": "VASP 6.6.1", "values": {"formation energy": -0.404}, "minus_measured": {"formation energy": 0.131}, "volume_above_measured_percent": -0.4}, {"method": "revPBE", "program": "our DFT code", "values": {"formation energy": -0.426}, "minus_measured": {"formation energy": 0.109}, "volume_above_measured_percent": 5.1, "vCPU_hours": 0.0078, "longest_run": "Our DFT code, revPBE relaxation (2 atoms, 6×6×6 k-mesh, 5 steps): 3 s on 4 vCPUs (Intel Xeon)"}, {"method": "RPBE", "program": "our DFT code", "values": {"formation energy": -0.426}, "minus_measured": {"formation energy": 0.109}, "volume_above_measured_percent": 5.9, "vCPU_hours": 0.0089, "longest_run": "Our DFT code, RPBE relaxation (2 atoms, 6×6×6 k-mesh, 5 steps): 3 s on 4 vCPUs (Intel Xeon)"}], "GGAs with dispersion forces": [{"method": "BEEF-vdW", "program": "VASP 6.6.1", "values": {"formation energy": -0.436}, "minus_measured": {"formation energy": 0.099}, "volume_above_measured_percent": 4.3}, {"method": "optB86b-vdW", "program": "VASP 6.6.1", "values": {"formation energy": -0.412}, "minus_measured": {"formation energy": 0.123}, "volume_above_measured_percent": 1.5}, {"method": "optB88-vdW", "program": "VASP 6.6.1", "values": {"formation energy": -0.431}, "minus_measured": {"formation energy": 0.104}, "volume_above_measured_percent": 3.1}, {"method": "PBE+D3", "program": "our DFT code", "values": {"formation energy": -0.415}, "minus_measured": {"formation energy": 0.12}, "volume_above_measured_percent": -0.2, "vCPU_hours": 0.028, "longest_run": "Our DFT code, PBE+D3 single point (2 atoms, 6×6×6 k-mesh, spin-polarised): 6 s on 4 vCPUs (Intel Xeon)"}, {"method": "rev-vdW-DF2", "program": "VASP 6.6.1", "values": {"formation energy": -0.41}, "minus_measured": {"formation energy": 0.125}, "volume_above_measured_percent": 1.9}, {"method": "revPBE+D3", "program": "our DFT code", "values": {"formation energy": -0.388}, "minus_measured": {"formation energy": 0.147}, "volume_above_measured_percent": -1.6, "vCPU_hours": 0.01, "longest_run": "Our DFT code, revPBE+D3 relaxation (2 atoms, 6×6×6 k-mesh, 4 steps): 3 s on 4 vCPUs (Intel Xeon)"}, {"method": "rVV10", "program": "VASP 6.6.1", "values": {"formation energy": -0.418}, "minus_measured": {"formation energy": 0.117}, "volume_above_measured_percent": 4.4}, {"method": "vdW-DF-cx", "program": "VASP 6.6.1", "values": {"formation energy": -0.397}, "minus_measured": {"formation energy": 0.138}, "volume_above_measured_percent": 0.4}, {"method": "vdW-DF2", "program": "VASP 6.6.1", "values": {"formation energy": -0.417}, "minus_measured": {"formation energy": 0.118}, "volume_above_measured_percent": 10.4}, {"method": "vdW-DF3-opt2", "program": "VASP 6.6.1", "values": {"formation energy": -0.406}, "minus_measured": {"formation energy": 0.129}, "volume_above_measured_percent": 1.5}, {"method": "BEEF-vdW, with its ensemble's spread", "program": "VASP 6.6.1", "relaxed_again_from": "r²SCAN", "uncertainty_of_the_calculation": {"formation energy": 0.03}, "values": {"formation energy": -0.436}, "minus_measured": {"formation energy": 0.099}}], "meta-GGAs": [{"method": "LAK", "program": "VASP 6.6.1", "values": {"formation energy": -0.595}, "minus_measured": {"formation energy": -0.06}, "volume_above_measured_percent": 3.7}, {"method": "MS2", "program": "VASP 6.6.1", "values": {"formation energy": -0.421}, "minus_measured": {"formation energy": 0.114}, "volume_above_measured_percent": 0.5}, {"method": "OFR2", "program": "VASP 6.6.1", "notes": ["In our tests this functional took one or more elements, which it isn't run on, to energies that seem too low by over 0.1 eV per atom. A compound could do the same."], "values": {"formation energy": -0.462}, "minus_measured": {"formation energy": 0.073}, "volume_above_measured_percent": -0.6}, {"method": "revTPSS", "program": "VASP 6.6.1", "notes": ["In our tests this functional took one or more elements, which it isn't run on, to energies that seem too low by over 0.1 eV per atom. A compound could do the same."], "values": {"formation energy": -0.37}, "minus_measured": {"formation energy": 0.165}, "volume_above_measured_percent": 1.1}, {"method": "r²SCAN", "program": "our DFT code", "values": {"formation energy": -0.526, "cohesive energy": 3.64}, "minus_measured": {"formation energy": 0.009, "cohesive energy": 0.03}, "volume_above_measured_percent": 0.1, "vCPU_hours": 0.013, "longest_run": "Our DFT code, r²SCAN relaxation (2 atoms, 6×6×6 k-mesh, 3 steps): 3 s on 4 vCPUs (Intel Xeon)"}, {"method": "r²SCAN", "program": "VASP 6.6.1", "values": {"formation energy": -0.518, "cohesive energy": 3.64}, "minus_measured": {"formation energy": 0.017, "cohesive energy": 0.03}, "volume_above_measured_percent": 0.3}, {"method": "r²SCAN", "program": "ABINIT 10.8.3", "values": {"formation energy": -0.531}, "minus_measured": {"formation energy": 0.004}, "volume_above_measured_percent": 0.0}, {"method": "r²SCAN+D3", "program": "our DFT code", "values": {"formation energy": -0.523}, "minus_measured": {"formation energy": 0.012}, "volume_above_measured_percent": -1.2, "vCPU_hours": 0.014, "longest_run": "Our DFT code, r²SCAN+D3 relaxation (2 atoms, 6×6×6 k-mesh, 4 steps): 4 s on 4 vCPUs (Intel Xeon)"}, {"method": "r²SCAN+D4", "program": "our DFT code", "values": {"formation energy": -0.524}, "minus_measured": {"formation energy": 0.011}, "volume_above_measured_percent": -1.1, "vCPU_hours": 0.012, "longest_run": "Our DFT code, r²SCAN+D4 relaxation (2 atoms, 6×6×6 k-mesh, 4 steps): 4 s on 4 vCPUs (Intel Xeon)"}, {"method": "r²SCAN+rVV10", "program": "our DFT code", "values": {"formation energy": -0.515, "cohesive energy": 3.8}, "minus_measured": {"formation energy": 0.02, "cohesive energy": 0.19}, "volume_above_measured_percent": -0.7, "vCPU_hours": 0.028, "longest_run": "Our DFT code, r²SCAN+rVV10 single point with band energies (2 atoms, 6×6×6 k-mesh, bands at 68 k-points): 7 s on 4 vCPUs (Intel Xeon)"}, {"method": "r²SCAN-L", "program": "VASP 6.6.1", "notes": ["In our tests this functional took one or more elements, which it isn't run on, to energies that seem too low by over 0.1 eV per atom. A compound could do the same."], "values": {"formation energy": -0.492}, "minus_measured": {"formation energy": 0.043}, "volume_above_measured_percent": 0.5}, {"method": "SCAN", "program": "VASP 6.6.1", "values": {"formation energy": -0.464}, "minus_measured": {"formation energy": 0.071}, "volume_above_measured_percent": -0.3}], "hybrid functionals": [{"method": "B3LYP", "program": "our DFT code", "values": {"formation energy": -0.554}, "minus_measured": {"formation energy": -0.019}, "volume_above_measured_percent": 4.5, "vCPU_hours": 0.13, "longest_run": "Our DFT code, B3LYP relaxation (2 atoms, 5×5×5 k-mesh, 4 steps): 17 s on 16 vCPUs (Intel Xeon)"}, {"method": "HSE06", "program": "our DFT code", "values": {"formation energy": -0.521}, "minus_measured": {"formation energy": 0.014}, "volume_above_measured_percent": 1.0, "vCPU_hours": 0.077, "longest_run": "Our DFT code, HSE06 relaxation (2 atoms, 5×5×5 k-mesh, 4 steps): 10 s on 16 vCPUs (Intel Xeon)"}, {"method": "HSE06", "program": "VASP 6.6.1", "values": {"formation energy": -0.516}, "minus_measured": {"formation energy": 0.019}, "volume_above_measured_percent": 0.8}, {"method": "HSE06+D3", "program": "our DFT code", "values": {"formation energy": -0.507}, "minus_measured": {"formation energy": 0.028}, "volume_above_measured_percent": -2.4, "vCPU_hours": 0.14, "longest_run": "Our DFT code, HSE06+D3 relaxation (2 atoms, 5×5×5 k-mesh, 4 steps): 19 s on 16 vCPUs (Intel Xeon)"}, {"method": "HSEsol", "program": "our DFT code", "values": {"formation energy": -0.508}, "minus_measured": {"formation energy": 0.027}, "volume_above_measured_percent": -1.5, "vCPU_hours": 0.47, "longest_run": "Our DFT code, HSEsol relaxation (2 atoms, 5×5×5 k-mesh, 4 steps): 88 s on 16 vCPUs (Intel Xeon)"}, {"method": "PBE0", "program": "our DFT code", "values": {"formation energy": -0.536}, "minus_measured": {"formation energy": -0.001}, "volume_above_measured_percent": 0.7, "vCPU_hours": 0.079, "longest_run": "Our DFT code, PBE0 relaxation (2 atoms, 5×5×5 k-mesh, 4 steps): 9 s on 16 vCPUs (Intel Xeon)"}, {"method": "r²SCAN0", "program": "our DFT code", "values": {"formation energy": -0.583}, "minus_measured": {"formation energy": -0.048}, "volume_above_measured_percent": -0.8, "vCPU_hours": 0.15, "longest_run": "Our DFT code, r²SCAN0 relaxation (2 atoms, 5×5×5 k-mesh, 4 steps): 18 s on 16 vCPUs (Intel Xeon)"}, {"method": "r²SCANh", "program": "our DFT code", "values": {"formation energy": -0.55}, "minus_measured": {"formation energy": -0.015}, "volume_above_measured_percent": -0.1, "vCPU_hours": 0.42, "longest_run": "Our DFT code, r²SCANh relaxation (2 atoms, 5×5×5 k-mesh, 3 steps): 68 s on 16 vCPUs (Intel Xeon)"}], "the RPA": [{"method": "RPA", "program": "VASP 6.6.1", "structure_from": "r²SCAN", "uncertainty_of_the_calculation": {"formation energy": 0.03, "cohesive energy": 0.06}, "notes": ["The RPA's orbitals, r²SCAN's and not PBEsol's, were chosen here partly because they matched measured energies and volumes slightly better, in tests that may have included this crystal."], "values": {"formation energy": -0.53, "cohesive energy": 3.56}, "minus_measured": {"formation energy": 0.01, "cohesive energy": -0.05}}], "quantum Monte Carlo and coupled clusters": [{"method": "AFQMC", "program": "Our DFT code; VASP 6.6.1", "structure_from": "r²SCAN", "uncertainty_of_the_calculation": {"cohesive energy": 0.1}, "notes": ["Our DFT code calculated the energy by auxiliary-field quantum Monte Carlo (AFQMC) for the structure that r²SCAN relaxed, in a supercell of 8 atoms at one k-point, with a basis made from PBEsol's orbitals. VASP carried it to the infinite crystal by the random-phase approximation (RPA) on Hartree–Fock orbitals."], "values": {"cohesive energy": 3.76}, "minus_measured": {"cohesive energy": 0.15}}, {"method": "diffusion Monte Carlo", "program": "QMCPACK 4.4.0; Quantum ESPRESSO 7.5", "structure_from": "r²SCAN", "uncertainty_of_the_calculation": {"cohesive energy": 0.07}, "notes": ["In our tests, compounds of Ga, Ge, In, Sn, Pb and Bi, whose pseudopotentials have the outer d shell in the core, were bound from 0.5 eV too strongly to 1.2 too weakly for each such atom, so the cohesive energy of GaP may be off by up to 0.60 eV per atom, beyond its error.", "Spin–orbit coupling, which is left out, lowers the free atoms by about 0.04 eV per atom, by measured or calculated levels, so the cohesive energy of GaP is too high by up to about that much, here and in a functional alike."], "values": {"cohesive energy": 3.66}, "minus_measured": {"cohesive energy": 0.05}}]}, "notes_on_the_results": {"notes_on_several_methods": [{"methods": ["AM05", "BEEF-vdW", "LAK", "MS2", "OFR2", "r²SCAN in our DFT code", "r²SCAN-L", "SCAN", "HSE06 in our DFT code"], "note": "Its formation energy is from α-Ga (space group Cmce) and black P (space group Cmce; measured enthalpies usually start from red P or else from white P, which lies higher)."}]}}